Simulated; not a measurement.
{"formula": "CeN", "space_group": "Fm-3m", "property": "formation and cohesive energy", "units": {"formation energy": "eV per atom", "cohesive energy": "eV per atom"}, "notes": ["A measured enthalpy of formation is usually for about 298 K, and from the elements in their standard states. It includes zero-point motion and the heat that the compound and its elements take up from 0 K, which a calculated formation energy leaves out.", "The measured volume is a single paper's, mostly at room temperature, and other papers' can differ from it by 1 or 2%.", "The starting structure is a measured one from the Crystallography Open Database, with 2 atoms in the primitive cell.", "Each ground state has the lowest of a few collinear magnetic orders, which needn't be the real crystal's.", "A method without structure_from relaxed the crystal itself. Its time sums all of its runs on this crystal, with any search of magnetic orders. A method with structure_from starts from that ground state, whose runs its time leaves out, and so does one with relaxed_again_from, which then relaxes the crystal by its own method. Runs on elements and free atoms, which many crystals share, are mostly left out too. Machines differ, so like runs' times can differ severalfold. K-points are counted before symmetry."], "measured": [{"quantity": "enthalpy of formation", "value": -1.763, "conditions": "give or take 0.035, by oxide-melt drop solution calorimetry, taken here to be of the form with space group Fm-3m", "source": "Tessier et al., Zeitschrift für Anorganische und Allgemeine Chemie, 2001"}, {"quantity": "cohesive energy", "value": 6.4, "conditions": "as an enthalpy, which we made from the first enthalpy of formation above and the elements' measured enthalpies of atomisation at 298 K", "source": "for the elements, Li, A Compendium of Geochemistry, 2000, Table I-2, mostly from the NBS tables of 1982; Cox et al., CODATA Key Values for Thermodynamics, 1989", "remark": "Vibrations, and the free atoms' spin–orbit coupling, usually put such a value below the cohesive energy that is calculated without them, most of all with light or with heavy elements."}], "calculated": {"learned potentials": [{"method": "MACE-MPA-0 (a learned potential that was trained on PBE), at its own relaxed structure and not DFT's", "program": "UPET 0.3.1; MACE 0.3.16; ASE 3.30", "values": {"formation energy": -1.495}, "minus_measured": {"formation energy": 0.268}, "vCPU_hours": 0.16, "longest_run": "The learned potentials MACE-MPA-0, PET-OMat and PET-OMATPES, relaxation in each (7 atoms): 23 s on 4 vCPUs (Intel Xeon)", "time_is_shared_with": ["PET-OMATPES", "PET-OMat"]}, {"method": "PET-OMat (a learned potential that was trained on PBE), at its own relaxed structure and not DFT's", "program": "UPET 0.3.1; MACE 0.3.16; ASE 3.30", "values": {"formation energy": -1.499}, "minus_measured": {"formation energy": 0.264}, "vCPU_hours": 0.16, "longest_run": "The learned potentials MACE-MPA-0, PET-OMat and PET-OMATPES, relaxation in each (7 atoms): 23 s on 4 vCPUs (Intel Xeon)", "time_is_shared_with": ["PET-OMATPES", "MACE-MPA-0"]}, {"method": "PET-OMATPES (a learned potential that was trained on r²SCAN), at its own relaxed structure and not DFT's", "program": "UPET 0.3.1; MACE 0.3.16; ASE 3.30", "values": {"formation energy": -1.722}, "minus_measured": {"formation energy": 0.041}, "vCPU_hours": 0.16, "longest_run": "The learned potentials MACE-MPA-0, PET-OMat and PET-OMATPES, relaxation in each (7 atoms): 23 s on 4 vCPUs (Intel Xeon)", "time_is_shared_with": ["PET-OMat", "MACE-MPA-0"]}], "the local density approximation": [{"method": "LDA", "program": "our DFT code", "notes": ["Its PAW files were made for PBE, and in tests two programs' LDA formation energies typically differed by 0.01 eV per atom, and by 0.02 in oxides."], "values": {"formation energy": -1.694}, "minus_measured": {"formation energy": 0.069}, "volume_above_measured_percent": -3.0, "magnetic_order": "none", "vCPU_hours": 0.042, "longest_run": "Our DFT code, LDA single point (4 atoms, 864 k-points, spin-polarised, light settings): 10 s on 4 vCPUs (AMD EPYC)"}], "GGAs": [{"method": "AM05", "program": "VASP 6.6.1", "notes": ["H₂ and N₂ may have been run in smaller boxes in this functional, which moves their energies by about 4 and 3 meV per atom."], "values": {"formation energy": -1.46}, "minus_measured": {"formation energy": 0.303}, "volume_above_measured_percent": -1.3, "magnetic_order": "none"}, {"method": "BLYP", "program": "our DFT code", "values": {"formation energy": -1.481}, "minus_measured": {"formation energy": 0.282}, "volume_above_measured_percent": 8.4, "magnetic_order": "ferromagnetic, undecided", "vCPU_hours": 0.51, "longest_run": "Our DFT code, BLYP relaxation (4 atoms, 4,000 k-points, spin-polarised, 5 steps): 33 s on 16 vCPUs (AMD EPYC)"}, {"method": "PBE", "program": "VASP 6.6.1", "values": {"formation energy": -1.467}, "minus_measured": {"formation energy": 0.296}, "volume_above_measured_percent": 2.8, "magnetic_order": "ferromagnetic, undecided"}, {"method": "PBE", "program": "our DFT code", "values": {"formation energy": -1.463}, "minus_measured": {"formation energy": 0.3}, "volume_above_measured_percent": 2.5, "magnetic_order": "ferromagnetic, undecided", "vCPU_hours": 0.53, "longest_run": "Our DFT code, PBE single point (4 atoms, 256 k-points, spin-polarised, light settings): 56 s on 4 vCPUs (Intel Xeon)"}, {"method": "PBEsol", "program": "our DFT code", "values": {"formation energy": -1.554}, "minus_measured": {"formation energy": 0.209}, "volume_above_measured_percent": -1.3, "magnetic_order": "none", "vCPU_hours": 0.049, "longest_run": "Our DFT code, PBEsol single point (4 atoms, 864 k-points, spin-polarised, light settings): 14 s on 4 vCPUs (AMD EPYC)"}, {"method": "PBEsol", "program": "VASP 6.6.1", "values": {"formation energy": -1.565}, "minus_measured": {"formation energy": 0.198}, "volume_above_measured_percent": -1.2, "magnetic_order": "none"}, {"method": "revPBE", "program": "our DFT code", "values": {"formation energy": -1.349}, "minus_measured": {"formation energy": 0.414}, "volume_above_measured_percent": 4.2, "magnetic_order": "ferromagnetic", "vCPU_hours": 0.3, "longest_run": "Our DFT code, revPBE single point (4 atoms, 256 k-points, spin-polarised, light settings): 25 s on 4 vCPUs (AMD EPYC)"}, {"method": "RPBE", "program": "our DFT code", "values": {"formation energy": -1.337}, "minus_measured": {"formation energy": 0.426}, "volume_above_measured_percent": 4.9, "magnetic_order": "ferromagnetic", "vCPU_hours": 0.39, "longest_run": "Our DFT code, RPBE single point (4 atoms, 864 k-points, spin-polarised, light settings): 22 s on 4 vCPUs (AMD EPYC)"}], "GGAs with dispersion forces": [{"method": "BEEF-vdW", "program": "VASP 6.6.1", "values": {"formation energy": -1.439}, "minus_measured": {"formation energy": 0.324}, "volume_above_measured_percent": 6.4, "magnetic_order": "ferromagnetic"}, {"method": "optB86b-vdW", "program": "VASP 6.6.1", "values": {"formation energy": -1.638}, "minus_measured": {"formation energy": 0.125}, "volume_above_measured_percent": 1.2, "magnetic_order": "ferromagnetic, undecided"}, {"method": "optB88-vdW", "program": "VASP 6.6.1", "values": {"formation energy": -1.672}, "minus_measured": {"formation energy": 0.091}, "volume_above_measured_percent": 3.2, "magnetic_order": "ferromagnetic"}, {"method": "PBE+D3", "program": "our DFT code", "values": {"formation energy": -1.541}, "minus_measured": {"formation energy": 0.222}, "volume_above_measured_percent": -0.1, "magnetic_order": "ferromagnetic, undecided", "vCPU_hours": 0.4, "longest_run": "Our DFT code, PBE+D3 single point (4 atoms, 864 k-points, spin-polarised, light settings): 40 s on 4 vCPUs (Intel Xeon)"}, {"method": "rev-vdW-DF2", "program": "VASP 6.6.1", "values": {"formation energy": -1.619}, "minus_measured": {"formation energy": 0.144}, "volume_above_measured_percent": 1.4, "magnetic_order": "ferromagnetic, undecided"}, {"method": "revPBE+D3", "program": "our DFT code", "values": {"formation energy": -1.508}, "minus_measured": {"formation energy": 0.255}, "volume_above_measured_percent": -0.8, "magnetic_order": "ferromagnetic, undecided", "vCPU_hours": 0.29, "longest_run": "Our DFT code, revPBE+D3 single point (4 atoms, 864 k-points, spin-polarised, light settings): 25 s on 4 vCPUs (AMD EPYC)"}, {"method": "rVV10", "program": "VASP 6.6.1", "values": {"formation energy": -1.596}, "minus_measured": {"formation energy": 0.167}, "volume_above_measured_percent": 6.1, "magnetic_order": "ferromagnetic, undecided"}, {"method": "vdW-DF-cx", "program": "VASP 6.6.1", "values": {"formation energy": -1.616}, "minus_measured": {"formation energy": 0.147}, "volume_above_measured_percent": -0.4, "magnetic_order": "none"}, {"method": "vdW-DF2", "program": "VASP 6.6.1", "values": {"formation energy": -1.619}, "minus_measured": {"formation energy": 0.144}, "volume_above_measured_percent": 13.3, "magnetic_order": "ferromagnetic"}, {"method": "vdW-DF3-opt2", "program": "VASP 6.6.1", "values": {"formation energy": -1.646}, "minus_measured": {"formation energy": 0.117}, "volume_above_measured_percent": 1.0, "magnetic_order": "ferromagnetic, undecided"}, {"method": "BEEF-vdW, with its ensemble's spread", "program": "VASP 6.6.1", "relaxed_again_from": "r²SCAN", "magnetic_order_of_its_ground_state": "ferromagnetic, undecided", "uncertainty_of_the_calculation": {"formation energy": 0.21}, "values": {"formation energy": -1.439}, "minus_measured": {"formation energy": 0.324}}], "meta-GGAs": [{"method": "LAK", "program": "VASP 6.6.1", "values": {"formation energy": -1.631}, "minus_measured": {"formation energy": 0.132}, "volume_above_measured_percent": 10.7, "magnetic_order": "ferromagnetic, undecided"}, {"method": "MS2", "program": "VASP 6.6.1", "notes": ["In our tests on magnetic metals, MS2's runs in VASP on one structure settled in states up to 0.17 eV per atom apart."], "values": {"formation energy": -1.546}, "minus_measured": {"formation energy": 0.217}, "volume_above_measured_percent": 1.8, "magnetic_order": "ferromagnetic, undecided"}, {"method": "OFR2", "program": "VASP 6.6.1", "notes": ["In our tests this functional took one or more elements, which it isn't run on, to energies that seem too low by over 0.1 eV per atom. A compound could do the same."], "values": {"formation energy": -1.653}, "minus_measured": {"formation energy": 0.11}, "volume_above_measured_percent": 0.9, "magnetic_order": "ferromagnetic, undecided"}, {"method": "revTPSS", "program": "VASP 6.6.1", "notes": ["In our tests this functional took one or more elements, which it isn't run on, to energies that seem too low by over 0.1 eV per atom. A compound could do the same."], "values": {"formation energy": -1.54}, "minus_measured": {"formation energy": 0.223}, "volume_above_measured_percent": 1.0, "magnetic_order": "ferromagnetic, undecided"}, {"method": "r²SCAN", "program": "our DFT code", "values": {"formation energy": -1.7, "cohesive energy": 6.08}, "minus_measured": {"formation energy": 0.063, "cohesive energy": -0.32}, "volume_above_measured_percent": 4.2, "magnetic_order": "ferromagnetic, undecided", "vCPU_hours": 0.93, "longest_run": "Our DFT code, r²SCAN relaxation (4 atoms, 4,000 k-points, spin-polarised, 5 steps): 89 s on 16 vCPUs (Intel Xeon)"}, {"method": "r²SCAN", "program": "VASP 6.6.1", "values": {"formation energy": -1.708, "cohesive energy": 6.09}, "minus_measured": {"formation energy": 0.055, "cohesive energy": -0.31}, "volume_above_measured_percent": 4.7, "magnetic_order": "ferromagnetic"}, {"method": "r²SCAN+D3", "program": "our DFT code", "values": {"formation energy": -1.733}, "minus_measured": {"formation energy": 0.03}, "volume_above_measured_percent": 2.8, "magnetic_order": "ferromagnetic", "vCPU_hours": 0.81, "longest_run": "Our DFT code, r²SCAN+D3 relaxation (4 atoms, 4,096 k-points, spin-polarised, 5 steps): 50 s on 16 vCPUs (AMD EPYC)"}, {"method": "r²SCAN+D4", "program": "our DFT code", "values": {"formation energy": -1.762}, "minus_measured": {"formation energy": 0.001}, "volume_above_measured_percent": 3.2, "magnetic_order": "ferromagnetic", "vCPU_hours": 0.87, "longest_run": "Our DFT code, r²SCAN+D4 relaxation (4 atoms, 4,096 k-points, spin-polarised, 5 steps): 64 s on 16 vCPUs (AMD EPYC)"}, {"method": "r²SCAN+rVV10", "program": "our DFT code", "values": {"formation energy": -1.75, "cohesive energy": 6.32}, "minus_measured": {"formation energy": 0.013, "cohesive energy": -0.08}, "volume_above_measured_percent": 2.8, "magnetic_order": "ferromagnetic", "vCPU_hours": 1.4, "longest_run": "Our DFT code, r²SCAN+rVV10 relaxation (4 atoms, 4,096 k-points, spin-polarised, 5 steps): 2.1 min on 16 vCPUs (Intel Xeon)"}, {"method": "SCAN", "program": "VASP 6.6.1", "values": {"formation energy": -1.71}, "minus_measured": {"formation energy": 0.053}, "volume_above_measured_percent": 2.7, "magnetic_order": "ferromagnetic"}], "hybrid functionals": [{"method": "B3LYP", "program": "our DFT code", "notes": ["Elemental Ce has several states of the f electrons in B3LYP, and we haven't checked that the lowest is found. So a formation energy is less sure than usual."], "values": {"formation energy": -1.574}, "minus_measured": {"formation energy": 0.189}, "volume_above_measured_percent": 14.8, "magnetic_order": "antiferromagnetic, undecided", "vCPU_hours": 21, "longest_run": "Our DFT code, B3LYP relaxation (8 atoms, 432 k-points, spin-polarised, 6 steps): 22 min on 16 vCPUs (AMD EPYC)", "notes_on_the_results": {"notes": ["Its formation energy is from double hcp Ce (space group P6_3/mmc, ferromagnetic in the lowest state that our search found in B3LYP; B3LYP puts this form 18 meV per atom lower than fcc Ce) and N₂ molecules."]}}, {"method": "HSE06", "program": "our DFT code", "notes": ["Elemental Ce has several states of the f electrons in HSE06, and we haven't checked that the lowest is found. So a formation energy is less sure than usual."], "values": {"formation energy": -1.51}, "minus_measured": {"formation energy": 0.253}, "volume_above_measured_percent": 10.6, "magnetic_order": "ferromagnetic, undecided", "vCPU_hours": 20, "longest_run": "Our DFT code, HSE06 relaxation (8 atoms, 432 k-points, spin-polarised, 6 steps): 28 min on 16 vCPUs (AMD EPYC)", "notes_on_the_results": {"notes": ["Its formation energy is from distorted fcc Ce (space group I4/mmm, ferromagnetic in the lowest state that our search found in HSE06) and N₂ molecules."]}}, {"method": "HSE06+D3", "program": "our DFT code", "notes": ["Elemental Ce has several states of the f electrons in HSE06+D3, and we haven't checked that the lowest is found. So a formation energy is less sure than usual."], "values": {"formation energy": -1.661}, "minus_measured": {"formation energy": 0.102}, "volume_above_measured_percent": 6.2, "magnetic_order": "ferromagnetic, undecided", "vCPU_hours": 22, "longest_run": "Our DFT code, HSE06+D3 relaxation (8 atoms, 432 k-points, spin-polarised, 6 steps): 21 min on 16 vCPUs (AMD EPYC)", "notes_on_the_results": {"notes": ["Its formation energy is from distorted fcc Ce (space group I4/mmm, ferromagnetic in the lowest state that our search found in HSE06+D3) and N₂ molecules."]}}, {"method": "HSEsol", "program": "our DFT code", "notes": ["Elemental Ce has several states of the f electrons in HSEsol, and we haven't checked that the lowest is found. So a formation energy is less sure than usual."], "values": {"formation energy": -1.607}, "minus_measured": {"formation energy": 0.156}, "volume_above_measured_percent": 7.3, "magnetic_order": "ferromagnetic, undecided", "vCPU_hours": 14, "longest_run": "Our DFT code, HSEsol relaxation (8 atoms, 432 k-points, spin-polarised, 5 steps): 24 min on 16 vCPUs (AMD EPYC)", "notes_on_the_results": {"notes": ["Its formation energy is from fcc Ce (space group Fm-3m, ferromagnetic in the lowest state that our search found in HSEsol) and N₂ molecules."]}}, {"method": "PBE0", "program": "our DFT code", "notes": ["Elemental Ce has several states of the f electrons in PBE0, and we haven't checked that the lowest is found. So a formation energy is less sure than usual."], "values": {"formation energy": -1.541}, "minus_measured": {"formation energy": 0.222}, "volume_above_measured_percent": 11.1, "magnetic_order": "ferromagnetic, undecided", "vCPU_hours": 17, "longest_run": "Our DFT code, PBE0 relaxation (8 atoms, 432 k-points, spin-polarised, 5 steps): 23 min on 16 vCPUs (AMD EPYC)", "notes_on_the_results": {"notes": ["Its formation energy is from double hcp Ce (space group P6_3/mmc, ferromagnetic in the lowest state that our search found in PBE0; PBE0 puts this form 16 meV per atom lower than fcc Ce) and N₂ molecules."]}}, {"method": "r²SCAN0", "program": "our DFT code", "notes": ["Elemental Ce has several states of the f electrons in r²SCAN0, and we haven't checked that the lowest is found. So a formation energy is less sure than usual."], "values": {"formation energy": -1.721}, "minus_measured": {"formation energy": 0.042}, "volume_above_measured_percent": 11.7, "magnetic_order": "antiferromagnetic, undecided", "vCPU_hours": 14, "longest_run": "Our DFT code, r²SCAN0 relaxation (8 atoms, 432 k-points, spin-polarised, 5 steps): 16 min on 16 vCPUs (AMD EPYC)", "notes_on_the_results": {"notes": ["Its formation energy is from distorted fcc Ce (space group I4/mmm, ferromagnetic in the lowest state that our search found in r²SCAN0) and N₂ molecules."]}}, {"method": "r²SCANh", "program": "our DFT code", "notes": ["Elemental Ce has several states of the f electrons in r²SCANh, and we haven't checked that the lowest is found. So a formation energy is less sure than usual."], "values": {"formation energy": -1.728}, "minus_measured": {"formation energy": 0.035}, "volume_above_measured_percent": 8.6, "magnetic_order": "ferromagnetic, undecided", "vCPU_hours": 12, "longest_run": "Our DFT code, r²SCANh relaxation (8 atoms, 432 k-points, spin-polarised, 5 steps): 19 min on 16 vCPUs (AMD EPYC)", "notes_on_the_results": {"notes": ["Its formation energy is from double hcp Ce (space group P6_3/mmc, ferrimagnetic in the lowest state that our search found in r²SCANh; r²SCANh puts this form 228 meV per atom lower than fcc Ce) and N₂ molecules."]}}], "the RPA": [{"method": "RPA", "program": "VASP 6.6.1", "structure_from": "r²SCAN", "magnetic_order_of_its_ground_state": "ferromagnetic, undecided", "uncertainty_of_the_calculation": {"formation energy": 0.16}, "notes": ["In our two tests on magnetic alloys the RPA was no surer than r²SCAN: both came within 0.02 eV per atom of CoPt's measured formation enthalpy, and bound FePt about 0.1 too strongly.", "The RPA's orbitals, r²SCAN's and not PBEsol's, were chosen here partly because they matched measured energies and volumes slightly better, in tests that may have included this crystal."], "values": {"formation energy": -1.58}, "minus_measured": {"formation energy": 0.18}}]}, "without_a_value": [{"methods": ["r²SCAN in ABINIT"], "why": "Our set-up doesn't run it."}, {"methods": ["r²SCAN-L in VASP"], "why": "It gave no result. The electrons settled in another state when the bands were calculated."}, {"methods": ["AFQMC on cohesion, on r²SCAN in our DFT code"], "why": "Our set-up doesn't run it: This set-up of AFQMC has no energy for a free atom of Ce."}, {"methods": ["diffusion Monte Carlo on cohesion, on r²SCAN in our DFT code"], "why": "Our set-up doesn't run it: This tool has no energy for a free atom of Ce."}]}